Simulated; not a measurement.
{"formula": "CdGeAs2", "space_group": "I-42d", "property": "stiffness", "units": {"bulk modulus": "GPa", "isotropic shear modulus": "GPa"}, "notes": ["Crystals usually soften as they warm, so a modulus that is measured at room temperature tends to lie below the true one at 0 K.", "The starting structure is a calculated one from the Materials Project, with 8 atoms in the primitive cell.", "A method without structure_from relaxed the crystal itself. Its time sums all of its runs on this crystal, with any search of magnetic orders. A method with structure_from starts from that ground state, whose runs its time leaves out, and so does one with relaxed_again_from, which then relaxes the crystal by its own method. Runs on elements and free atoms, which many crystals share, are mostly left out too. Machines differ, so like runs' times can differ severalfold. K-points are counted before symmetry."], "measured": [{"quantity": "bulk modulus", "value": 69.9, "source": "quoted by Toher et al., arXiv:1611.05714, 2016"}, {"quantity": "isotropic shear modulus", "value": 29.5, "source": "quoted by Toher et al., arXiv:1611.05714, 2016"}, {"quantity": "isotropic Poisson's ratio", "value": 0.315, "source": "quoted by Toher et al., arXiv:1611.05714, 2016"}], "calculated": {"learned potentials": [{"method": "PET-MAD, Reuss's bound at 300 K, on a structure that the potential relaxed and DFT didn't", "program": "the learned potential PET-MAD", "relaxed_again_from": "r²SCAN+rVV10", "calculation": "quasi-harmonic phonons in a learned potential", "values": {"bulk modulus": 59.9}, "details": {"bulk modulus": "and 61.3 at 0 K without vibrations"}, "minus_measured": {"bulk modulus": -10.0}, "vCPU_hours": 0.2, "longest_run": "The learned potential PET-MAD, relaxation, and quasi-harmonic phonons in supercells (8-atom unit cell): 2.8 min on 4 vCPUs (AMD EPYC)"}, {"method": "PET-OMAD, Reuss's bound at 300 K, on a structure that the potential relaxed and DFT didn't", "program": "the learned potential PET-OMAD", "relaxed_again_from": "r²SCAN+rVV10", "calculation": "quasi-harmonic phonons in a learned potential", "values": {"bulk modulus": 57.4}, "details": {"bulk modulus": "and 58.4 at 0 K without vibrations"}, "minus_measured": {"bulk modulus": -12.5}, "vCPU_hours": 0.14, "longest_run": "The learned potential PET-OMAD, relaxation, and quasi-harmonic phonons in supercells (8-atom unit cell): 1.9 min on 4 vCPUs (AMD EPYC)"}], "the local density approximation": [{"method": "LDA", "program": "our DFT code", "structure_from": "LDA", "calculation": "small strains", "values": {"bulk modulus": 65.5, "isotropic shear modulus": 31.1, "isotropic Poisson's ratio": 0.295}, "minus_measured": {"bulk modulus": -4.4, "isotropic shear modulus": 1.6, "isotropic Poisson's ratio": -0.02}, "vCPU_hours": 1.5, "longest_run": "Our DFT code, LDA relaxation in a fixed cell for the elastic constants (8 atoms, 12×12×12 k-mesh, 4 steps): 2.6 min on 16 vCPUs (Intel Xeon)"}], "GGAs": [{"method": "AM05", "program": "VASP 6.6.1", "structure_from": "AM05", "calculation": "small strains", "values": {"bulk modulus": 57.9, "isotropic shear modulus": 29.6, "isotropic Poisson's ratio": 0.281}, "minus_measured": {"bulk modulus": -12.0, "isotropic shear modulus": 0.1, "isotropic Poisson's ratio": -0.034}}, {"method": "BLYP", "program": "our DFT code", "structure_from": "BLYP", "calculation": "small strains", "values": {"bulk modulus": 43.0, "isotropic shear modulus": 25.3, "isotropic Poisson's ratio": 0.254}, "minus_measured": {"bulk modulus": -26.9, "isotropic shear modulus": -4.2, "isotropic Poisson's ratio": -0.061}, "vCPU_hours": 1.4, "longest_run": "Our DFT code, BLYP relaxation in a fixed cell for the elastic constants (8 atoms, 11×11×11 k-mesh, 5 steps): 1.7 min on 16 vCPUs (Intel Xeon)"}, {"method": "PBE", "program": "our DFT code", "structure_from": "PBE", "calculation": "small strains", "values": {"bulk modulus": 52.5, "isotropic shear modulus": 27.1, "isotropic Poisson's ratio": 0.28}, "minus_measured": {"bulk modulus": -17.4, "isotropic shear modulus": -2.4, "isotropic Poisson's ratio": -0.035}, "vCPU_hours": 1.2, "longest_run": "Our DFT code, PBE relaxation in a fixed cell for the elastic constants (8 atoms, 11×11×11 k-mesh, 4 steps): 74 s on 16 vCPUs (AMD EPYC)"}, {"method": "PBEsol", "program": "our DFT code", "structure_from": "PBEsol", "calculation": "small strains", "values": {"bulk modulus": 60.6, "isotropic shear modulus": 28.9, "isotropic Poisson's ratio": 0.294}, "minus_measured": {"bulk modulus": -9.3, "isotropic shear modulus": -0.6, "isotropic Poisson's ratio": -0.021}, "vCPU_hours": 1.2, "longest_run": "Our DFT code, PBEsol relaxation in a fixed cell for the elastic constants (8 atoms, 12×12×12 k-mesh, 4 steps): 91 s on 16 vCPUs (AMD EPYC)"}, {"method": "PBEsol, Reuss's bound at 300 K, on the crystal relaxed again in that", "program": "Our DFT code; the learned potential PET-OMAD; the learned potential PET-MAD; the learned potential PET-OMat", "relaxed_again_from": "r²SCAN+rVV10", "calculation": "quasi-harmonic phonons", "notes": ["Learned potentials only chose its wavevectors and screened its stability."], "values": {"bulk modulus": 59.1}, "details": {"bulk modulus": "and 60.7 at 0 K without vibrations"}, "minus_measured": {"bulk modulus": -10.8}, "vCPU_hours": 24, "longest_run": "Our DFT code, PBEsol single point (32 atoms, 50 k-points): 1.9 min on 16 vCPUs (Intel Xeon)"}, {"method": "revPBE", "program": "our DFT code", "structure_from": "revPBE", "calculation": "small strains", "values": {"bulk modulus": 48.5, "isotropic shear modulus": 26.3, "isotropic Poisson's ratio": 0.27}, "minus_measured": {"bulk modulus": -21.4, "isotropic shear modulus": -3.2, "isotropic Poisson's ratio": -0.045}, "vCPU_hours": 1.0, "longest_run": "Our DFT code, revPBE relaxation in a fixed cell for the elastic constants (8 atoms, 11×11×11 k-mesh, 4 steps): 72 s on 16 vCPUs (AMD EPYC)"}, {"method": "RPBE", "program": "our DFT code", "structure_from": "RPBE", "calculation": "small strains", "values": {"bulk modulus": 47.0, "isotropic shear modulus": 26.0, "isotropic Poisson's ratio": 0.267}, "minus_measured": {"bulk modulus": -22.9, "isotropic shear modulus": -3.5, "isotropic Poisson's ratio": -0.048}, "vCPU_hours": 1.6, "longest_run": "Our DFT code, RPBE relaxation in a fixed cell for the elastic constants (8 atoms, 11×11×11 k-mesh, 4 steps): 2.7 min on 16 vCPUs (Intel Xeon)"}], "GGAs with dispersion forces": [{"method": "BEEF-vdW", "program": "VASP 6.6.1", "structure_from": "BEEF-vdW", "calculation": "small strains", "values": {"bulk modulus": 48.6, "isotropic shear modulus": 25.7, "isotropic Poisson's ratio": 0.275}, "minus_measured": {"bulk modulus": -21.3, "isotropic shear modulus": -3.8, "isotropic Poisson's ratio": -0.04}}, {"method": "optB86b-vdW", "program": "VASP 6.6.1", "structure_from": "optB86b-vdW", "calculation": "small strains", "values": {"bulk modulus": 56.5, "isotropic shear modulus": 27.1, "isotropic Poisson's ratio": 0.294}, "minus_measured": {"bulk modulus": -13.4, "isotropic shear modulus": -2.4, "isotropic Poisson's ratio": -0.021}}, {"method": "optB88-vdW", "program": "VASP 6.6.1", "structure_from": "optB88-vdW", "calculation": "small strains", "values": {"bulk modulus": 53.9, "isotropic shear modulus": 26.4, "isotropic Poisson's ratio": 0.29}, "minus_measured": {"bulk modulus": -16.0, "isotropic shear modulus": -3.1, "isotropic Poisson's ratio": -0.025}}, {"method": "PBE+D3", "program": "our DFT code", "structure_from": "PBE+D3", "calculation": "small strains", "values": {"bulk modulus": 58.8, "isotropic shear modulus": 27.5, "isotropic Poisson's ratio": 0.298}, "minus_measured": {"bulk modulus": -11.1, "isotropic shear modulus": -2.0, "isotropic Poisson's ratio": -0.017}, "vCPU_hours": 1.7, "longest_run": "Our DFT code, PBE+D3 relaxation in a fixed cell for the elastic constants (8 atoms, 12×12×12 k-mesh, 5 steps): 2.2 min on 16 vCPUs (AMD EPYC)"}, {"method": "rev-vdW-DF2", "program": "VASP 6.6.1", "structure_from": "rev-vdW-DF2", "calculation": "small strains", "values": {"bulk modulus": 55.1, "isotropic shear modulus": 27.0, "isotropic Poisson's ratio": 0.289}, "minus_measured": {"bulk modulus": -14.8, "isotropic shear modulus": -2.5, "isotropic Poisson's ratio": -0.026}}, {"method": "revPBE+D3", "program": "our DFT code", "structure_from": "revPBE+D3", "calculation": "small strains", "values": {"bulk modulus": 61.1, "isotropic shear modulus": 26.9, "isotropic Poisson's ratio": 0.308}, "minus_measured": {"bulk modulus": -8.8, "isotropic shear modulus": -2.6, "isotropic Poisson's ratio": -0.007}, "vCPU_hours": 1.9, "longest_run": "Our DFT code, revPBE+D3 relaxation in a fixed cell for the elastic constants (8 atoms, 12×12×12 k-mesh, 7 steps): 2.2 min on 16 vCPUs (AMD EPYC)"}, {"method": "rVV10", "program": "VASP 6.6.1", "structure_from": "rVV10", "calculation": "small strains", "values": {"bulk modulus": 51.2, "isotropic shear modulus": 24.8, "isotropic Poisson's ratio": 0.292}, "minus_measured": {"bulk modulus": -18.7, "isotropic shear modulus": -4.7, "isotropic Poisson's ratio": -0.023}}, {"method": "vdW-DF-cx", "program": "VASP 6.6.1", "structure_from": "vdW-DF-cx", "calculation": "small strains", "values": {"bulk modulus": 58.9, "isotropic shear modulus": 27.5, "isotropic Poisson's ratio": 0.298}, "minus_measured": {"bulk modulus": -11.0, "isotropic shear modulus": -2.0, "isotropic Poisson's ratio": -0.017}}, {"method": "vdW-DF2", "program": "VASP 6.6.1", "structure_from": "vdW-DF2", "calculation": "small strains", "values": {"bulk modulus": 40.4, "isotropic shear modulus": 21.9, "isotropic Poisson's ratio": 0.271}, "minus_measured": {"bulk modulus": -29.5, "isotropic shear modulus": -7.6, "isotropic Poisson's ratio": -0.044}}, {"method": "vdW-DF3-opt2", "program": "VASP 6.6.1", "structure_from": "vdW-DF3-opt2", "calculation": "small strains", "values": {"bulk modulus": 55.9, "isotropic shear modulus": 27.2, "isotropic Poisson's ratio": 0.291}, "minus_measured": {"bulk modulus": -14.0, "isotropic shear modulus": -2.3, "isotropic Poisson's ratio": -0.024}}], "meta-GGAs": [{"method": "LAK", "program": "VASP 6.6.1", "structure_from": "LAK", "calculation": "small strains", "values": {"bulk modulus": 54.7, "isotropic shear modulus": 28.2, "isotropic Poisson's ratio": 0.28}, "minus_measured": {"bulk modulus": -15.2, "isotropic shear modulus": -1.3, "isotropic Poisson's ratio": -0.035}}, {"method": "MS2", "program": "VASP 6.6.1", "structure_from": "MS2", "calculation": "small strains", "values": {"bulk modulus": 61.8, "isotropic shear modulus": 30.8, "isotropic Poisson's ratio": 0.286}, "minus_measured": {"bulk modulus": -8.1, "isotropic shear modulus": 1.3, "isotropic Poisson's ratio": -0.029}}, {"method": "OFR2", "program": "VASP 6.6.1", "structure_from": "OFR2", "calculation": "small strains", "values": {"bulk modulus": 63.4, "isotropic shear modulus": 30.0, "isotropic Poisson's ratio": 0.296}, "minus_measured": {"bulk modulus": -6.5, "isotropic shear modulus": 0.5, "isotropic Poisson's ratio": -0.019}}, {"method": "revTPSS", "program": "VASP 6.6.1", "structure_from": "revTPSS", "calculation": "small strains", "values": {"bulk modulus": 55.4, "isotropic shear modulus": 26.6, "isotropic Poisson's ratio": 0.293}, "minus_measured": {"bulk modulus": -14.5, "isotropic shear modulus": -2.9, "isotropic Poisson's ratio": -0.022}}, {"method": "r²SCAN", "program": "our DFT code", "structure_from": "r²SCAN", "calculation": "small strains", "values": {"bulk modulus": 61.4, "isotropic shear modulus": 31.1, "isotropic Poisson's ratio": 0.283}, "minus_measured": {"bulk modulus": -8.5, "isotropic shear modulus": 1.6, "isotropic Poisson's ratio": -0.032}, "vCPU_hours": 3.1, "longest_run": "Our DFT code, r²SCAN relaxation in a fixed cell for the elastic constants (8 atoms, 12×12×12 k-mesh, 4 steps): 5.1 min on 16 vCPUs (Intel Xeon)"}, {"method": "r²SCAN", "program": "VASP 6.6.1", "structure_from": "r²SCAN", "calculation": "small strains", "values": {"bulk modulus": 61.3, "isotropic shear modulus": 30.9, "isotropic Poisson's ratio": 0.284}, "minus_measured": {"bulk modulus": -8.6, "isotropic shear modulus": 1.4, "isotropic Poisson's ratio": -0.031}}, {"method": "r²SCAN+D3", "program": "our DFT code", "structure_from": "r²SCAN+D3", "calculation": "small strains", "values": {"bulk modulus": 64.1, "isotropic shear modulus": 31.4, "isotropic Poisson's ratio": 0.29}, "minus_measured": {"bulk modulus": -5.8, "isotropic shear modulus": 1.9, "isotropic Poisson's ratio": -0.025}, "vCPU_hours": 2.7, "longest_run": "Our DFT code, r²SCAN+D3 relaxation in a fixed cell for the elastic constants (8 atoms, 12×12×12 k-mesh, 4 steps): 4.5 min on 16 vCPUs (AMD EPYC)"}, {"method": "r²SCAN+D4", "program": "our DFT code", "structure_from": "r²SCAN+D4", "calculation": "small strains", "values": {"bulk modulus": 63.4, "isotropic shear modulus": 31.3, "isotropic Poisson's ratio": 0.288}, "minus_measured": {"bulk modulus": -6.5, "isotropic shear modulus": 1.8, "isotropic Poisson's ratio": -0.027}, "vCPU_hours": 2.7, "longest_run": "Our DFT code, r²SCAN+D4 relaxation in a fixed cell for the elastic constants (8 atoms, 12×12×12 k-mesh, 4 steps): 3.1 min on 16 vCPUs (Intel Xeon)"}, {"method": "r²SCAN+rVV10", "program": "our DFT code", "structure_from": "r²SCAN+rVV10", "calculation": "small strains", "values": {"bulk modulus": 64.1, "isotropic shear modulus": 30.9, "isotropic Poisson's ratio": 0.292}, "minus_measured": {"bulk modulus": -5.8, "isotropic shear modulus": 1.4, "isotropic Poisson's ratio": -0.023}, "vCPU_hours": 3.2, "longest_run": "Our DFT code, r²SCAN+rVV10 relaxation in a fixed cell for the elastic constants (8 atoms, 12×12×12 k-mesh, 4 steps): 5.5 min on 16 vCPUs (Intel Xeon)"}, {"method": "r²SCAN+rVV10, Reuss's bound at 300 K", "program": "Our DFT code; the learned potential PET-OMAD; the learned potential PET-MAD; the learned potential PET-OMat", "structure_from": "r²SCAN+rVV10", "calculation": "quasi-harmonic phonons", "notes": ["Learned potentials only chose its wavevectors and screened its stability."], "values": {"bulk modulus": 62.2}, "details": {"bulk modulus": "and 63.9 at 0 K without vibrations"}, "minus_measured": {"bulk modulus": -7.7}, "vCPU_hours": 88, "longest_run": "Our DFT code, r²SCAN+rVV10 single point (32 atoms, 48 k-points): 5.9 min on 16 vCPUs (AMD EPYC)"}, {"method": "SCAN", "program": "VASP 6.6.1", "structure_from": "SCAN", "calculation": "small strains", "values": {"bulk modulus": 62.0, "isotropic shear modulus": 31.2, "isotropic Poisson's ratio": 0.284}, "minus_measured": {"bulk modulus": -7.9, "isotropic shear modulus": 1.7, "isotropic Poisson's ratio": -0.031}}], "hybrid functionals": [{"method": "B3LYP", "program": "our DFT code", "structure_from": "B3LYP", "calculation": "small strains in a hybrid", "caution": "Some of these results are doubtful; see the notes after them.", "values": {"bulk modulus": 52.4, "isotropic shear modulus": 30.1, "isotropic Poisson's ratio": 0.259}, "minus_measured": {"bulk modulus": -17.5, "isotropic shear modulus": 0.6, "isotropic Poisson's ratio": -0.056}, "vCPU_hours": 14, "longest_run": "Our DFT code, B3LYP relaxation in a fixed cell for the elastic constants (8 atoms, 75 k-points, 5 steps): 15 min on 16 vCPUs (Intel Xeon)", "notes_on_the_results": {"notes": ["Our DFT code strained the relaxed crystal in B3LYP. Its stresses aren't corrected for its coarse k-mesh, since r²SCAN's gap is so narrow that a strain may close it."]}}, {"method": "HSE06", "program": "our DFT code", "structure_from": "HSE06", "calculation": "small strains in HSE06", "notes": ["Our DFT code strained the relaxed crystal in HSE06. Its stresses are corrected for a coarse k-mesh by runs of r²SCAN."], "caution": "Some of these results are doubtful; see the notes after them.", "values": {"bulk modulus": 61.6, "isotropic shear modulus": 32.4, "isotropic Poisson's ratio": 0.277}, "minus_measured": {"bulk modulus": -8.3, "isotropic shear modulus": 2.9, "isotropic Poisson's ratio": -0.038}, "vCPU_hours": 11, "longest_run": "Our DFT code, HSE06 relaxation in a fixed cell for the elastic constants (8 atoms, 75 k-points, 2 steps): 6.0 min on 16 vCPUs (Intel Xeon)", "notes_on_the_results": {"notes": ["r²SCAN has next to no gap there, so that correction is rough.", "With 125 k-points on the coarse mesh in place of 75, the bulk and shear moduli are 61.7 and 32.3 GPa, and single strains' stiffnesses move by up to 1%."]}}, {"method": "HSE06+D3", "program": "our DFT code", "structure_from": "HSE06+D3", "calculation": "small strains in HSE06", "notes": ["Our DFT code strained the relaxed crystal in HSE06+D3. Its stresses are corrected for a coarse k-mesh by runs of r²SCAN+rVV10."], "values": {"bulk modulus": 69.6, "isotropic shear modulus": 33.1, "isotropic Poisson's ratio": 0.295}, "minus_measured": {"bulk modulus": -0.3, "isotropic shear modulus": 3.6, "isotropic Poisson's ratio": -0.02}, "vCPU_hours": 11, "longest_run": "Our DFT code, HSE06+D3 relaxation in a fixed cell for the elastic constants (8 atoms, 75 k-points, 4 steps): 8.7 min on 16 vCPUs (AMD EPYC)"}, {"method": "HSEsol", "program": "our DFT code", "structure_from": "HSEsol", "calculation": "small strains in a hybrid", "notes": ["Our DFT code strained the relaxed crystal in HSEsol. Its stresses are corrected for a coarse k-mesh by runs of r²SCAN."], "values": {"bulk modulus": 67.4, "isotropic shear modulus": 33.9, "isotropic Poisson's ratio": 0.284}, "minus_measured": {"bulk modulus": -2.5, "isotropic shear modulus": 4.4, "isotropic Poisson's ratio": -0.031}, "vCPU_hours": 12, "longest_run": "Our DFT code, HSEsol relaxation in a fixed cell for the elastic constants (8 atoms, 75 k-points, 4 steps): 9.1 min on 16 vCPUs (Intel Xeon)"}, {"method": "PBE0", "program": "our DFT code", "structure_from": "PBE0", "calculation": "small strains in a hybrid", "caution": "Some of these results are doubtful; see the notes after them.", "values": {"bulk modulus": 62.9, "isotropic shear modulus": 33.1, "isotropic Poisson's ratio": 0.276}, "minus_measured": {"bulk modulus": -7.0, "isotropic shear modulus": 3.6, "isotropic Poisson's ratio": -0.039}, "vCPU_hours": 10, "longest_run": "Our DFT code, PBE0 relaxation in a fixed cell for the elastic constants (8 atoms, 75 k-points, 6 steps): 11 min on 16 vCPUs (Intel Xeon)", "notes_on_the_results": {"notes": ["Our DFT code strained the relaxed crystal in PBE0. Its stresses aren't corrected for its coarse k-mesh, since r²SCAN's gap is so narrow that a strain may close it."]}}, {"method": "r²SCAN0", "program": "our DFT code", "structure_from": "r²SCAN0", "calculation": "small strains in a hybrid", "caution": "Some of these results are doubtful; see the notes after them.", "values": {"bulk modulus": 67.7, "isotropic shear modulus": 35.1, "isotropic Poisson's ratio": 0.279}, "minus_measured": {"bulk modulus": -2.2, "isotropic shear modulus": 5.6, "isotropic Poisson's ratio": -0.036}, "vCPU_hours": 7.6, "longest_run": "Our DFT code, r²SCAN0 relaxation in a fixed cell for the elastic constants (8 atoms, 75 k-points, 5 steps): 7.5 min on 16 vCPUs (AMD EPYC)", "notes_on_the_results": {"notes": ["Our DFT code strained the relaxed crystal in r²SCAN0. Its stresses aren't corrected for its coarse k-mesh, since r²SCAN's gap is so narrow that a strain may close it."]}}, {"method": "r²SCANh", "program": "our DFT code", "structure_from": "r²SCANh", "calculation": "small strains in a hybrid", "caution": "Some of these results are doubtful; see the notes after them.", "values": {"bulk modulus": 64.2, "isotropic shear modulus": 32.8, "isotropic Poisson's ratio": 0.281}, "minus_measured": {"bulk modulus": -5.7, "isotropic shear modulus": 3.3, "isotropic Poisson's ratio": -0.034}, "vCPU_hours": 6.8, "longest_run": "Our DFT code, r²SCANh relaxation in a fixed cell for the elastic constants (8 atoms, 75 k-points, 5 steps): 8.6 min on 16 vCPUs (Intel Xeon)", "notes_on_the_results": {"notes": ["Our DFT code strained the relaxed crystal in r²SCANh. Its stresses aren't corrected for its coarse k-mesh, since r²SCAN's gap is so narrow that a strain may close it."]}}], "the RPA": [{"method": "RPA", "program": "our DFT code", "structure_from": "r²SCAN+rVV10", "calculation": "the RPA on the bulk modulus", "uncertainty_of_the_calculation": {"bulk modulus": 3.4}, "values": {"bulk modulus": 66.5}, "minus_measured": {"bulk modulus": -3.4}, "vCPU_hours": 918, "longest_run": "Our DFT code, RPA@r²SCAN total energy at reduced cutoffs with its ground state (8 atoms, 4×4×4 k-mesh, 431 empty bands, 200 eV response cutoff): 6.1 h on 32 vCPUs (Intel Xeon)"}], "quantum Monte Carlo and coupled clusters": [{"method": "AFQMC, under hydrostatic pressure", "program": "Our DFT code; VASP 6.6.1", "structure_from": "r²SCAN+rVV10", "calculation": "AFQMC on the volume", "qualified_as": {"bulk modulus": "in a supercell of 8 atoms, carried to the infinite crystal by the RPA"}, "uncertainty_of_the_calculation": {"bulk modulus": 6.0}, "notes": ["Our DFT code calculated the energy by auxiliary-field quantum Monte Carlo (AFQMC) at 22.56, 24.93 and 27.55 Å³ per atom, in a supercell of 8 atoms at one k-point, with a basis made from PBEsol's orbitals. VASP carried it to the infinite crystal by the random-phase approximation (RPA) on Hartree–Fock orbitals. The cell's shape changes as it does under a slight pressure in r²SCAN+rVV10. At each volume, r²SCAN+rVV10 relaxed the atoms."], "values": {"bulk modulus": 73.3}, "minus_measured": {"bulk modulus": 3.4}}]}, "without_a_value": [{"methods": ["quasi-harmonic phonons in a learned potential (potential: PET-OMat)"], "why": "It ran, and gave no value of this that we count. Its report says: The bulk modulus, 50.1 GPa in the static crystal, rises with that, where a crystal's usually falls. So the 51.7 GPa that it comes to when warm isn't counted as a result, and the coefficients, which are divided by it, are less sure."}]}